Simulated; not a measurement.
{"formula": "Li3N", "space_group": "P6/mmm", "property": "cell", "units": {"volume": "Å³ per atom", "a": "Å", "c": "Å"}, "notes": ["The measured volume is a single paper's, mostly at room temperature, and other papers' can differ from it by 1 or 2%.", "A calculated cell leaves out zero-point and thermal expansion, unless its method names them.", "The starting structure is a measured one from the Crystallography Open Database, with 4 atoms in the primitive cell.", "A method without structure_from relaxed the crystal itself. Its time sums all of its runs on this crystal, with any search of magnetic orders. A method with structure_from starts from that ground state, whose runs its time leaves out, and so does one with relaxed_again_from, which then relaxes the crystal by its own method. Runs on elements and free atoms, which many crystals share, are mostly left out too. Machines differ, so like runs' times can differ severalfold. K-points are counted before symmetry."], "measured": [{"quantity": "volume", "value": 11.36, "conditions": "at an unlisted temperature", "source": "Cabana et al., Inorganic Chemistry, 2004; COD 4311893"}, {"quantity": "a", "value": 3.677, "conditions": "at an unlisted temperature", "source": "Cabana et al., Inorganic Chemistry, 2004; COD 4311893"}, {"quantity": "c", "value": 3.88, "conditions": "at an unlisted temperature", "source": "Cabana et al., Inorganic Chemistry, 2004; COD 4311893"}], "calculated": {"learned potentials": [{"method": "MACE-MPA-0 (a learned potential that was trained on PBE), at its own relaxed structure and not DFT's", "program": "UPET 0.3.1; MACE 0.3.16; ASE 3.30", "calculation": "a look by learned potentials", "values": {"volume": 10.94}, "minus_measured": {"volume": -0.42}, "vCPU_hours": 0.18, "longest_run": "The learned potentials MACE-MPA-0, PET-MAD, PET-OMat and PET-OMATPES, relaxation in each (8 atoms): 36 s on 4 vCPUs (Intel Xeon)", "time_is_shared_with": ["PET-MAD", "PET-OMATPES", "PET-OMat"]}, {"method": "PET-MAD (a learned potential that was trained on r²SCAN), at its own relaxed structure and not DFT's", "program": "UPET 0.3.1; MACE 0.3.16; ASE 3.30", "calculation": "a look by learned potentials", "values": {"volume": 10.9}, "minus_measured": {"volume": -0.46}, "vCPU_hours": 0.18, "longest_run": "The learned potentials MACE-MPA-0, PET-MAD, PET-OMat and PET-OMATPES, relaxation in each (8 atoms): 36 s on 4 vCPUs (Intel Xeon)", "time_is_shared_with": ["PET-OMATPES", "PET-OMat", "MACE-MPA-0"]}, {"method": "PET-OMat (a learned potential that was trained on PBE), at its own relaxed structure and not DFT's", "program": "UPET 0.3.1; MACE 0.3.16; ASE 3.30", "calculation": "a look by learned potentials", "values": {"volume": 11.05}, "minus_measured": {"volume": -0.31}, "vCPU_hours": 0.18, "longest_run": "The learned potentials MACE-MPA-0, PET-MAD, PET-OMat and PET-OMATPES, relaxation in each (8 atoms): 36 s on 4 vCPUs (Intel Xeon)", "time_is_shared_with": ["PET-MAD", "PET-OMATPES", "MACE-MPA-0"]}, {"method": "PET-OMATPES (a learned potential that was trained on r²SCAN), at its own relaxed structure and not DFT's", "program": "UPET 0.3.1; MACE 0.3.16; ASE 3.30", "calculation": "a look by learned potentials", "values": {"volume": 10.9}, "minus_measured": {"volume": -0.46}, "vCPU_hours": 0.18, "longest_run": "The learned potentials MACE-MPA-0, PET-MAD, PET-OMat and PET-OMATPES, relaxation in each (8 atoms): 36 s on 4 vCPUs (Intel Xeon)", "time_is_shared_with": ["PET-MAD", "PET-OMat", "MACE-MPA-0"]}], "the local density approximation": [{"method": "LDA", "program": "our DFT code", "values": {"volume": 10.29, "a": 3.543, "c": 3.786}, "minus_measured": {"volume": -1.07, "a": -0.134, "c": -0.094}, "volume_above_measured_percent": -9.4, "vCPU_hours": 0.012, "longest_run": "Our DFT code, LDA relaxation (4 atoms, 294 k-points, 4 steps): 3 s on 4 vCPUs (AMD EPYC)"}], "GGAs": [{"method": "AM05", "program": "VASP 6.6.1", "values": {"volume": 10.95, "a": 3.621, "c": 3.858}, "minus_measured": {"volume": -0.41, "a": -0.056, "c": -0.022}, "volume_above_measured_percent": -3.6}, {"method": "BLYP", "program": "our DFT code", "values": {"volume": 11.12, "a": 3.642, "c": 3.871}, "minus_measured": {"volume": -0.24, "a": -0.035, "c": -0.009}, "volume_above_measured_percent": -2.1, "vCPU_hours": 0.013, "longest_run": "Our DFT code, BLYP single point (4 atoms, 294 k-points, spin-polarised): 4 s on 4 vCPUs (AMD EPYC)"}, {"method": "PBE", "program": "VASP 6.6.1", "values": {"volume": 11.07, "a": 3.635, "c": 3.87}, "minus_measured": {"volume": -0.29, "a": -0.042, "c": -0.01}, "volume_above_measured_percent": -2.5}, {"method": "PBE", "program": "our DFT code", "values": {"volume": 11.05, "a": 3.634, "c": 3.864}, "minus_measured": {"volume": -0.31, "a": -0.043, "c": -0.016}, "volume_above_measured_percent": -2.7, "vCPU_hours": 0.0089, "longest_run": "Our DFT code, PBE single point with band energies (4 atoms, 294 k-points, bands at 128 k-points): 3 s on 4 vCPUs (Intel Xeon)"}, {"method": "PBEsol", "program": "our DFT code", "values": {"volume": 10.83, "a": 3.607, "c": 3.844}, "minus_measured": {"volume": -0.53, "a": -0.07, "c": -0.036}, "volume_above_measured_percent": -4.6, "vCPU_hours": 0.012, "longest_run": "Our DFT code, PBEsol relaxation (4 atoms, 294 k-points, 4 steps): 4 s on 4 vCPUs (AMD EPYC)"}, {"method": "PBEsol", "program": "VASP 6.6.1", "values": {"volume": 10.85, "a": 3.609, "c": 3.848}, "minus_measured": {"volume": -0.51, "a": -0.068, "c": -0.032}, "volume_above_measured_percent": -4.5}, {"method": "revPBE", "program": "our DFT code", "values": {"volume": 11.43, "a": 3.678, "c": 3.904}, "minus_measured": {"volume": 0.07, "a": 0.001, "c": 0.024}, "volume_above_measured_percent": 0.7, "vCPU_hours": 0.01, "longest_run": "Our DFT code, revPBE single point (4 atoms, 294 k-points, spin-polarised): 2 s on 4 vCPUs (AMD EPYC)"}, {"method": "RPBE", "program": "our DFT code", "values": {"volume": 11.49, "a": 3.685, "c": 3.909}, "minus_measured": {"volume": 0.13, "a": 0.008, "c": 0.029}, "volume_above_measured_percent": 1.2, "vCPU_hours": 0.014, "longest_run": "Our DFT code, RPBE relaxation (4 atoms, 294 k-points, 5 steps): 3 s on 4 vCPUs (AMD EPYC)"}], "GGAs with dispersion forces": [{"method": "BEEF-vdW", "program": "VASP 6.6.1", "values": {"volume": 11.2, "a": 3.65, "c": 3.882}, "minus_measured": {"volume": -0.16, "a": -0.027, "c": 0.002}, "volume_above_measured_percent": -1.4}, {"method": "optB86b-vdW", "program": "VASP 6.6.1", "values": {"volume": 10.99, "a": 3.625, "c": 3.862}, "minus_measured": {"volume": -0.37, "a": -0.052, "c": -0.018}, "volume_above_measured_percent": -3.3}, {"method": "optB88-vdW", "program": "VASP 6.6.1", "values": {"volume": 10.92, "a": 3.618, "c": 3.854}, "minus_measured": {"volume": -0.44, "a": -0.059, "c": -0.026}, "volume_above_measured_percent": -3.8}, {"method": "PBE+D3", "program": "our DFT code", "values": {"volume": 10.33, "a": 3.554, "c": 3.776}, "minus_measured": {"volume": -1.03, "a": -0.123, "c": -0.104}, "volume_above_measured_percent": -9.1, "vCPU_hours": 0.016, "longest_run": "Our DFT code, PBE+D3 single point (4 atoms, 294 k-points, spin-polarised): 4 s on 4 vCPUs (Intel Xeon)"}, {"method": "rev-vdW-DF2", "program": "VASP 6.6.1", "values": {"volume": 10.97, "a": 3.623, "c": 3.859}, "minus_measured": {"volume": -0.39, "a": -0.054, "c": -0.021}, "volume_above_measured_percent": -3.4}, {"method": "revPBE+D3", "program": "our DFT code", "values": {"volume": 9.99, "a": 3.517, "c": 3.729}, "minus_measured": {"volume": -1.37, "a": -0.16, "c": -0.151}, "volume_above_measured_percent": -12.1, "vCPU_hours": 0.014, "longest_run": "Our DFT code, revPBE+D3 relaxation (4 atoms, 294 k-points, 5 steps): 4 s on 4 vCPUs (AMD EPYC)"}, {"method": "rVV10", "program": "VASP 6.6.1", "values": {"volume": 11.02, "a": 3.631, "c": 3.859}, "minus_measured": {"volume": -0.34, "a": -0.046, "c": -0.021}, "volume_above_measured_percent": -3.0}, {"method": "vdW-DF-cx", "program": "VASP 6.6.1", "values": {"volume": 11.17, "a": 3.645, "c": 3.882}, "minus_measured": {"volume": -0.19, "a": -0.032, "c": 0.002}, "volume_above_measured_percent": -1.7}, {"method": "vdW-DF2", "program": "VASP 6.6.1", "values": {"volume": 11.17, "a": 3.648, "c": 3.876}, "minus_measured": {"volume": -0.19, "a": -0.029, "c": -0.004}, "volume_above_measured_percent": -1.7}, {"method": "vdW-DF3-opt2", "program": "VASP 6.6.1", "values": {"volume": 10.87, "a": 3.612, "c": 3.85}, "minus_measured": {"volume": -0.49, "a": -0.065, "c": -0.03}, "volume_above_measured_percent": -4.3}], "meta-GGAs": [{"method": "LAK", "program": "VASP 6.6.1", "values": {"volume": 10.86, "a": 3.607, "c": 3.854}, "minus_measured": {"volume": -0.5, "a": -0.07, "c": -0.026}, "volume_above_measured_percent": -4.4}, {"method": "MS2", "program": "VASP 6.6.1", "values": {"volume": 10.64, "a": 3.583, "c": 3.829}, "minus_measured": {"volume": -0.72, "a": -0.094, "c": -0.051}, "volume_above_measured_percent": -6.3}, {"method": "r²SCAN", "program": "our DFT code", "values": {"volume": 10.88, "a": 3.61, "c": 3.856}, "minus_measured": {"volume": -0.48, "a": -0.067, "c": -0.024}, "volume_above_measured_percent": -4.2, "vCPU_hours": 0.014, "longest_run": "Our DFT code, r²SCAN single point (4 atoms, 294 k-points, spin-polarised): 5 s on 4 vCPUs (Intel Xeon Platinum 8488C)"}, {"method": "r²SCAN", "program": "VASP 6.6.1", "values": {"volume": 10.91, "a": 3.613, "c": 3.861}, "minus_measured": {"volume": -0.45, "a": -0.064, "c": -0.019}, "volume_above_measured_percent": -3.9}, {"method": "r²SCAN", "program": "ABINIT 10.8.3", "values": {"volume": 11.02, "a": 3.623, "c": 3.876}, "minus_measured": {"volume": -0.34, "a": -0.054, "c": -0.004}, "volume_above_measured_percent": -3.0}, {"method": "r²SCAN+D3", "program": "our DFT code", "values": {"volume": 10.55, "a": 3.574, "c": 3.816}, "minus_measured": {"volume": -0.81, "a": -0.103, "c": -0.064}, "volume_above_measured_percent": -7.1, "vCPU_hours": 0.013, "longest_run": "Our DFT code, r²SCAN+D3 relaxation (4 atoms, 294 k-points, 5 steps): 3 s on 4 vCPUs (AMD EPYC)"}, {"method": "r²SCAN+D4", "program": "our DFT code", "values": {"volume": 10.79, "a": 3.601, "c": 3.845}, "minus_measured": {"volume": -0.57, "a": -0.076, "c": -0.035}, "volume_above_measured_percent": -5.0, "vCPU_hours": 0.013, "longest_run": "Our DFT code, r²SCAN+D4 single point (4 atoms, 294 k-points, spin-polarised): 3 s on 4 vCPUs (AMD EPYC)"}, {"method": "r²SCAN+rVV10", "program": "our DFT code", "values": {"volume": 10.83, "a": 3.604, "c": 3.849}, "minus_measured": {"volume": -0.53, "a": -0.073, "c": -0.031}, "volume_above_measured_percent": -4.7, "vCPU_hours": 0.027, "longest_run": "Our DFT code, r²SCAN+rVV10 single point (4 atoms, 294 k-points, spin-polarised): 9 s on 4 vCPUs (AMD EPYC)"}, {"method": "SCAN", "program": "VASP 6.6.1", "values": {"volume": 10.8, "a": 3.6, "c": 3.849}, "minus_measured": {"volume": -0.56, "a": -0.077, "c": -0.031}, "volume_above_measured_percent": -4.9}], "hybrid functionals": [{"method": "B3LYP", "program": "our DFT code", "values": {"volume": 10.8, "a": 3.603, "c": 3.842}, "minus_measured": {"volume": -0.56, "a": -0.074, "c": -0.038}, "volume_above_measured_percent": -4.9, "vCPU_hours": 0.074, "longest_run": "Our DFT code, B3LYP relaxation (4 atoms, 5×5×5 k-mesh, 4 steps): 8 s on 16 vCPUs (Intel Xeon)"}, {"method": "HSE06", "program": "our DFT code", "values": {"volume": 10.74, "a": 3.595, "c": 3.839}, "minus_measured": {"volume": -0.62, "a": -0.082, "c": -0.041}, "volume_above_measured_percent": -5.4, "vCPU_hours": 0.14, "longest_run": "Our DFT code, HSE06 relaxation (4 atoms, 5×5×5 k-mesh, 4 steps): 16 s on 16 vCPUs (AMD EPYC)"}, {"method": "HSE06", "program": "VASP 6.6.1", "values": {"volume": 10.76, "a": 3.596, "c": 3.844}, "minus_measured": {"volume": -0.6, "a": -0.081, "c": -0.036}, "volume_above_measured_percent": -5.2}, {"method": "HSE06+D3", "program": "our DFT code", "values": {"volume": 9.97, "a": 3.509, "c": 3.741}, "minus_measured": {"volume": -1.39, "a": -0.168, "c": -0.139}, "volume_above_measured_percent": -12.2, "vCPU_hours": 0.17, "longest_run": "Our DFT code, HSE06+D3 relaxation (4 atoms, 5×5×5 k-mesh, 5 steps): 22 s on 16 vCPUs (AMD EPYC)"}, {"method": "HSEsol", "program": "our DFT code", "values": {"volume": 10.59, "a": 3.576, "c": 3.825}, "minus_measured": {"volume": -0.77, "a": -0.101, "c": -0.055}, "volume_above_measured_percent": -6.8, "vCPU_hours": 0.13, "longest_run": "Our DFT code, HSEsol relaxation (4 atoms, 5×5×5 k-mesh, 4 steps): 17 s on 16 vCPUs (AMD EPYC)"}, {"method": "PBE0", "program": "our DFT code", "values": {"volume": 10.75, "a": 3.596, "c": 3.84}, "minus_measured": {"volume": -0.61, "a": -0.081, "c": -0.04}, "volume_above_measured_percent": -5.4, "vCPU_hours": 0.16, "longest_run": "Our DFT code, PBE0 relaxation (4 atoms, 5×5×5 k-mesh, 4 steps): 21 s on 16 vCPUs (AMD EPYC)"}, {"method": "r²SCAN0", "program": "our DFT code", "values": {"volume": 10.67, "a": 3.584, "c": 3.838}, "minus_measured": {"volume": -0.69, "a": -0.093, "c": -0.042}, "volume_above_measured_percent": -6.0, "vCPU_hours": 0.17, "longest_run": "Our DFT code, r²SCAN0 relaxation (4 atoms, 5×5×5 k-mesh, 4 steps): 21 s on 16 vCPUs (AMD EPYC)"}, {"method": "r²SCANh", "program": "our DFT code", "values": {"volume": 10.79, "a": 3.599, "c": 3.848}, "minus_measured": {"volume": -0.57, "a": -0.078, "c": -0.032}, "volume_above_measured_percent": -5.0, "vCPU_hours": 0.15, "longest_run": "Our DFT code, r²SCANh relaxation (4 atoms, 5×5×5 k-mesh, 4 steps): 21 s on 16 vCPUs (AMD EPYC)"}], "quantum Monte Carlo and coupled clusters": [{"method": "AFQMC", "program": "Our DFT code; VASP 6.6.1", "structure_from": "r²SCAN", "calculation": "AFQMC on the volume", "qualified_as": {"volume": "in a supercell of 24 atoms, carried to the infinite crystal by the RPA"}, "uncertainty_of_the_calculation": {"volume": 0.15}, "values": {"volume": 11.05}, "minus_measured": {"volume": -0.31}, "notes_on_the_results": {"notes": ["Our DFT code calculated the energy by auxiliary-field quantum Monte Carlo (AFQMC) at 9.84, 10.88 and 12.02 Å³ per atom, in a supercell of 24 atoms at one k-point, with a basis made from PBEsol's orbitals. VASP carried it to the infinite crystal by the random-phase approximation (RPA) on Hartree–Fock orbitals. The cell's shape changes as it does under a slight pressure in r²SCAN."]}}]}, "without_a_value": [{"methods": ["revTPSS in VASP"], "why": "Our set-up doesn't run it."}, {"methods": ["r²SCAN-L in VASP"], "why": "Our set-up doesn't run it."}, {"methods": ["OFR2 in VASP"], "why": "Our set-up doesn't run it."}]}